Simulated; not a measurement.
{"formula": "CeO2", "space_group": "Fm-3m", "property": "sound and Debye temperature", "units": {"Debye temperature": "K"}, "notes": ["The starting structure is a measured one from the Crystallography Open Database, with 3 atoms in the primitive cell.", "A method without structure_from relaxed the crystal itself. Its time sums all of its runs on this crystal, with any search of magnetic orders. A method with structure_from starts from that ground state, whose runs its time leaves out, and so does one with relaxed_again_from, which then relaxes the crystal by its own method. Runs on elements and free atoms, which many crystals share, are mostly left out too. Machines differ, so like runs' times can differ severalfold. K-points are counted before symmetry."], "measured": [{"quantity": "Debye temperature", "value": 455, "conditions": "from heat capacity below 10 K, on a polycrystal", "source": "Morrison et al., Journal of Chemical Physics, 2019"}], "calculated": {"hybrid functionals": [{"method": "B3LYP, from the polycrystal's moduli", "program": "dft", "structure_from": "B3LYP", "calculation": "small strains in a hybrid", "notes": ["The DFT code strained the relaxed crystal in B3LYP. Its stresses are corrected for a coarse k-mesh by runs of r²SCAN."], "values": {"Debye temperature": 458}, "minus_measured": {"Debye temperature": 3}, "vCPU_hours": 0.26, "longest_run": "B3LYP relaxation in a fixed cell for the elastic constants (3 atoms, 5×5×5 k-mesh, 3 steps): 31 s on 16 vCPUs (AMD EPYC)"}, {"method": "HSE06+D3, from the polycrystal's moduli", "program": "dft", "structure_from": "HSE06+D3", "calculation": "small strains in HSE06", "notes": ["The DFT code strained the relaxed crystal in HSE06+D3. Its stresses are corrected for a coarse k-mesh by runs of r²SCAN+rVV10."], "values": {"Debye temperature": 495}, "minus_measured": {"Debye temperature": 40}, "vCPU_hours": 0.55, "longest_run": "HSE06+D3 relaxation in a fixed cell for the elastic constants (3 atoms, 5×5×5 k-mesh, 4 steps): 79 s on 16 vCPUs (Intel Xeon)"}, {"method": "HSE06, from the polycrystal's moduli", "program": "dft", "structure_from": "HSE06", "calculation": "small strains in HSE06", "notes": ["The DFT code strained the relaxed crystal in HSE06. Its stresses are corrected for a coarse k-mesh by runs of r²SCAN."], "values": {"Debye temperature": 477}, "minus_measured": {"Debye temperature": 22}, "vCPU_hours": 0.3, "longest_run": "HSE06 relaxation in a fixed cell for the elastic constants (3 atoms, 5×5×5 k-mesh, 4 steps): 46 s on 16 vCPUs (Intel Xeon)"}, {"method": "HSEsol, from the polycrystal's moduli", "program": "dft", "structure_from": "HSEsol", "calculation": "small strains in a hybrid", "notes": ["The DFT code strained the relaxed crystal in HSEsol. Its stresses are corrected for a coarse k-mesh by runs of r²SCAN."], "values": {"Debye temperature": 497}, "minus_measured": {"Debye temperature": 42}, "vCPU_hours": 0.21, "longest_run": "HSEsol relaxation in a fixed cell for the elastic constants (3 atoms, 5×5×5 k-mesh, 4 steps): 18 s on 16 vCPUs (AMD EPYC)"}, {"method": "PBE0, from the polycrystal's moduli", "program": "dft", "structure_from": "PBE0", "calculation": "small strains in a hybrid", "notes": ["The DFT code strained the relaxed crystal in PBE0. Its stresses are corrected for a coarse k-mesh by runs of r²SCAN."], "values": {"Debye temperature": 478}, "minus_measured": {"Debye temperature": 23}, "vCPU_hours": 0.21, "longest_run": "PBE0 relaxation in a fixed cell for the elastic constants (3 atoms, 5×5×5 k-mesh, 4 steps): 21 s on 16 vCPUs (AMD EPYC)"}, {"method": "r²SCAN0, from the polycrystal's moduli", "program": "dft", "structure_from": "r²SCAN0", "calculation": "small strains in a hybrid", "notes": ["The DFT code strained the relaxed crystal in r²SCAN0. Its stresses are corrected for a coarse k-mesh by runs of r²SCAN."], "values": {"Debye temperature": 491}, "minus_measured": {"Debye temperature": 36}, "vCPU_hours": 0.19, "longest_run": "r²SCAN0 relaxation in a fixed cell for the elastic constants (3 atoms, 5×5×5 k-mesh, 3 steps): 19 s on 16 vCPUs (AMD EPYC)"}, {"method": "r²SCANh, from the polycrystal's moduli", "program": "dft", "structure_from": "r²SCANh", "calculation": "small strains in a hybrid", "notes": ["The DFT code strained the relaxed crystal in r²SCANh. Its stresses are corrected for a coarse k-mesh by runs of r²SCAN."], "values": {"Debye temperature": 475}, "minus_measured": {"Debye temperature": 20}, "vCPU_hours": 0.23, "longest_run": "r²SCANh relaxation in a fixed cell for the elastic constants (3 atoms, 5×5×5 k-mesh, 3 steps): 27 s on 16 vCPUs (AMD EPYC)"}]}}